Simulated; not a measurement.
{"formula": "Ni3TeO6", "space_group": "R3", "property": "magnetic order and moments", "units": {"spin moment of Ni": "μB"}, "notes": ["A real order can be non-collinear, or repeat over a longer distance than any of the few arrangements that are calculated.", "An ordered moment that is measured by neutrons includes the orbital part, and in an antiferromagnet is lowered by zero-point fluctuations of the spins, while a calculated one is the spin within a sphere.", "An atom's calculated moment is the spin within a sphere whose radius is about 0.4 of its shortest bond. That isn't what is measured: in an ionic crystal it leaves out part of the ion's spin, a tenth in one test. So no difference from a measured moment is worked out.", "A calculated order is given here only by its sort, so an antiferromagnetic one may have another pattern than the measured one.", "The measured volume is a single paper's, mostly at room temperature, and other papers' can differ from it by 1 or 2%.", "A ground state's magnetic order is among collinear orders.", "A ground state's spin moment of Ni is of the spin within an atomic sphere.", "A hybrid's magnetic order is among a few collinear orders from r²SCAN's search.", "The starting structure is a measured one from the Crystallography Open Database, with 10 atoms in the primitive cell.", "The ground states with a U are in r²SCAN+U (U = 2.4 eV on Ni) and PBE+U (U = 6.2 eV on Ni).", "Each ground state has the lowest of a few collinear magnetic orders, which needn't be the real crystal's.", "A method without structure_from relaxed the crystal itself. Its time sums all of its runs on this crystal, with any search of magnetic orders. A method with structure_from starts from that ground state, whose runs its time leaves out, and so does one with relaxed_again_from, which then relaxes the crystal by its own method. Runs on elements and free atoms, which many crystals share, are mostly left out too. Machines differ, so like runs' times can differ severalfold. K-points are counted before symmetry."], "measured": [{"quantity": "magnetic order", "value": "antiferromagnetic", "conditions": "collinear, with k = (0, 0, 3/2), at 1.5 K, by neutron diffraction, on a powder", "source": "Lass et al., arXiv:2610.29420, 2026"}, {"quantity": "ordered moment of Ni", "value": 1.93, "conditions": "taken as equal on the three Ni sites, at 1.5 K, by neutron diffraction, on a powder", "source": "Lass et al., arXiv:2610.29420, 2026"}], "calculated": {"the local density approximation": [{"method": "LDA", "program": "our DFT code", "notes": ["The ground state's runs didn't search the filling of the open d or f shell, so a state of lower energy, perhaps with a gap, may have been missed."], "values": {"magnetic order": "ferrimagnetic", "spin moment of Ni": 1.36}, "volume_above_measured_percent": -5.2, "vCPU_hours": 1.4, "longest_run": "Our DFT code, LDA single point (10 atoms, 10×10×10 k-mesh, spin-polarised): 35 s on 16 vCPUs (AMD EPYC)"}], "GGAs": [{"method": "AM05", "program": "VASP 6.6.1", "values": {"magnetic order": "ferrimagnetic", "spin moment of Ni": 1.43}, "volume_above_measured_percent": -1.6}, {"method": "BLYP", "program": "our DFT code", "values": {"magnetic order": "ferrimagnetic", "spin moment of Ni": 1.49}, "volume_above_measured_percent": 6.9, "vCPU_hours": 0.7, "longest_run": "Our DFT code, BLYP single point (10 atoms, 8×8×8 k-mesh, spin-polarised): 33 s on 4 vCPUs (Intel Xeon)"}, {"method": "PBE", "program": "VASP 6.6.1", "values": {"magnetic order": "ferrimagnetic", "spin moment of Ni": 1.5}, "volume_above_measured_percent": 2.9}, {"method": "PBE", "program": "our DFT code", "values": {"magnetic order": "ferrimagnetic", "spin moment of Ni": 1.49}, "volume_above_measured_percent": 2.8, "vCPU_hours": 0.77, "longest_run": "Our DFT code, PBE single point (10 atoms, 8×8×8 k-mesh, spin-polarised): 32 s on 4 vCPUs (Intel Xeon)"}, {"method": "PBEsol", "program": "our DFT code", "values": {"magnetic order": "ferrimagnetic", "spin moment of Ni": 1.45}, "volume_above_measured_percent": -1.8, "vCPU_hours": 0.75, "longest_run": "Our DFT code, PBEsol single point (10 atoms, 8×8×8 k-mesh, spin-polarised): 31 s on 4 vCPUs (Intel Xeon)"}, {"method": "PBEsol", "program": "VASP 6.6.1", "values": {"magnetic order": "ferrimagnetic", "spin moment of Ni": 1.45}, "volume_above_measured_percent": -1.6}, {"method": "revPBE", "program": "our DFT code", "values": {"magnetic order": "ferrimagnetic", "spin moment of Ni": 1.51}, "volume_above_measured_percent": 5.4, "vCPU_hours": 0.83, "longest_run": "Our DFT code, revPBE single point (10 atoms, 8×8×8 k-mesh, spin-polarised): 32 s on 4 vCPUs (Intel Xeon)"}, {"method": "RPBE", "program": "our DFT code", "values": {"magnetic order": "ferrimagnetic", "spin moment of Ni": 1.52}, "volume_above_measured_percent": 6.3, "vCPU_hours": 0.78, "longest_run": "Our DFT code, RPBE single point (10 atoms, 8×8×8 k-mesh, spin-polarised): 34 s on 4 vCPUs (Intel Xeon)"}], "GGAs with dispersion forces": [{"method": "BEEF-vdW", "program": "VASP 6.6.1", "values": {"magnetic order": "ferrimagnetic", "spin moment of Ni": 1.53}, "volume_above_measured_percent": 4.7}, {"method": "optB86b-vdW", "program": "VASP 6.6.1", "values": {"magnetic order": "ferrimagnetic", "spin moment of Ni": 1.47}, "volume_above_measured_percent": 0.5}, {"method": "optB88-vdW", "program": "VASP 6.6.1", "values": {"magnetic order": "ferrimagnetic", "spin moment of Ni": 1.48}, "volume_above_measured_percent": 1.8}, {"method": "PBE+D3", "program": "our DFT code", "caution": "Some of these results are doubtful; see the notes after them.", "values": {"magnetic order": "ferrimagnetic", "spin moment of Ni": 1.49}, "volume_above_measured_percent": 0.9, "vCPU_hours": 0.74, "longest_run": "Our DFT code, PBE+D3 single point (10 atoms, 8×8×8 k-mesh, spin-polarised): 32 s on 4 vCPUs (Intel Xeon)", "notes_on_the_results": {"notes": ["D3's coefficients change steeply with this crystal's size, which may have given it a false cell, energy, modulus or magnetic order."]}}, {"method": "rev-vdW-DF2", "program": "VASP 6.6.1", "values": {"magnetic order": "ferrimagnetic", "spin moment of Ni": 1.47}, "volume_above_measured_percent": 0.8}, {"method": "revPBE+D3", "program": "our DFT code", "caution": "Some of these results are doubtful; see the notes after them.", "values": {"magnetic order": "ferrimagnetic", "spin moment of Ni": 1.5}, "volume_above_measured_percent": 1.2, "vCPU_hours": 0.98, "longest_run": "Our DFT code, revPBE+D3 single point (10 atoms, 8×8×8 k-mesh, spin-polarised): 31 s on 4 vCPUs (Intel Xeon)", "notes_on_the_results": {"notes": ["D3's coefficients change steeply with this crystal's size, which may have given it a false cell, energy, modulus or magnetic order."]}}, {"method": "rVV10", "program": "VASP 6.6.1", "values": {"magnetic order": "ferrimagnetic", "spin moment of Ni": 1.49}, "volume_above_measured_percent": 4.2}, {"method": "vdW-DF-cx", "program": "VASP 6.6.1", "values": {"magnetic order": "ferrimagnetic", "spin moment of Ni": 1.46}, "volume_above_measured_percent": -0.7}, {"method": "vdW-DF2", "program": "VASP 6.6.1", "values": {"magnetic order": "ferrimagnetic", "spin moment of Ni": 1.5}, "volume_above_measured_percent": 9.6}, {"method": "vdW-DF3-opt2", "program": "VASP 6.6.1", "values": {"magnetic order": "ferrimagnetic", "spin moment of Ni": 1.46}, "volume_above_measured_percent": 0.3}], "meta-GGAs": [{"method": "LAK", "program": "VASP 6.6.1", "qualified_as": {"magnetic order": "undecided"}, "values": {"magnetic order": "antiferromagnetic", "spin moment of Ni": 1.68}, "volume_above_measured_percent": 2.8}, {"method": "MS2", "program": "VASP 6.6.1", "qualified_as": {"magnetic order": "undecided"}, "values": {"magnetic order": "ferrimagnetic", "spin moment of Ni": 1.62}, "volume_above_measured_percent": -0.5}, {"method": "revTPSS", "program": "VASP 6.6.1", "values": {"magnetic order": "ferrimagnetic", "spin moment of Ni": 1.56}, "volume_above_measured_percent": 0.2}, {"method": "r²SCAN", "program": "our DFT code", "qualified_as": {"magnetic order": "undecided"}, "values": {"magnetic order": "antiferromagnetic", "spin moment of Ni": 1.63}, "volume_above_measured_percent": -0.3, "vCPU_hours": 0.95, "longest_run": "Our DFT code, r²SCAN single point (20 atoms, 256 k-points, spin-polarised): 2.6 min on 4 vCPUs (AMD EPYC 7R43)"}, {"method": "r²SCAN", "program": "VASP 6.6.1", "qualified_as": {"magnetic order": "undecided"}, "values": {"magnetic order": "ferrimagnetic", "spin moment of Ni": 1.64}, "volume_above_measured_percent": -0.4}, {"method": "r²SCAN+D3", "program": "our DFT code", "values": {"magnetic order": "antiferromagnetic", "spin moment of Ni": 1.63}, "volume_above_measured_percent": -1.2, "vCPU_hours": 0.82, "longest_run": "Our DFT code, r²SCAN+D3 single point (20 atoms, 32 k-points, spin-polarised, light settings): 23 s on 4 vCPUs (Intel Xeon)"}, {"method": "r²SCAN+D4", "program": "our DFT code", "values": {"magnetic order": "antiferromagnetic", "spin moment of Ni": 1.63}, "volume_above_measured_percent": -1.1, "vCPU_hours": 0.88, "longest_run": "Our DFT code, r²SCAN+D4 single point with band energies (20 atoms, 256 k-points, bands at 46 k-points, spin-polarised): 46 s on 16 vCPUs (AMD EPYC)"}, {"method": "r²SCAN+rVV10", "program": "our DFT code", "values": {"magnetic order": "antiferromagnetic", "spin moment of Ni": 1.63}, "volume_above_measured_percent": -1.3, "vCPU_hours": 1.1, "longest_run": "Our DFT code, r²SCAN+rVV10 single point with band energies (20 atoms, 256 k-points, bands at 46 k-points, spin-polarised): 44 s on 16 vCPUs (AMD EPYC)"}], "functionals with a Hubbard U": [{"method": "PBE+U", "program": "our DFT code", "values": {"magnetic order": "ferrimagnetic", "spin moment of Ni": 1.72}, "volume_above_measured_percent": 5.5, "vCPU_hours": 0.7, "longest_run": "Our DFT code, PBE+U single point (10 atoms, 7×7×7 k-mesh, spin-polarised): 33 s on 4 vCPUs (Intel Xeon)"}, {"method": "r²SCAN+U", "program": "our DFT code", "values": {"magnetic order": "antiferromagnetic", "spin moment of Ni": 1.7}, "volume_above_measured_percent": 0.6, "vCPU_hours": 1.1, "longest_run": "Our DFT code, r²SCAN+U single point (20 atoms, 32 k-points, spin-polarised, light settings): 38 s on 4 vCPUs (Intel Xeon Platinum 8259CL)"}, {"method": "PBEsol with its own U and V", "program": "our DFT code", "structure_from": "r²SCAN+U", "calculation": "linear response for U and V", "magnetic_order_of_its_ground_state": "antiferromagnetic", "values": {"spin moment of Ni": 1.7}, "vCPU_hours": 1.7, "longest_run": "Our DFT code, PBEsol+U+V self-consistent Hubbard parameters by DFPT with ground states and bands (20 atoms, 16 k-points, 4-point q-mesh, spin-polarised): 3.2 min on 32 vCPUs (AMD EPYC)"}, {"method": "r²SCAN with its own U and V", "program": "our DFT code", "structure_from": "r²SCAN+U", "calculation": "linear response for U and V in r²SCAN", "magnetic_order_of_its_ground_state": "antiferromagnetic", "values": {"spin moment of Ni": 1.76}, "vCPU_hours": 112, "longest_run": "Our DFT code, r²SCAN+U+V self-consistent Hubbard parameters by finite-difference linear response in the cell and a supercell, with ground states and bands (160 atoms, 4 k-points, spin-polarised): 1.9 h on 60 vCPUs (AMD EPYC)"}], "hybrid functionals": [{"method": "B3LYP", "program": "our DFT code", "qualified_as": {"magnetic order": "undecided"}, "values": {"magnetic order": "antiferromagnetic", "spin moment of Ni": 1.69}, "volume_above_measured_percent": 3.2, "vCPU_hours": 3.0, "longest_run": "Our DFT code, r²SCAN single point (20 atoms, 256 k-points, spin-polarised): 2.6 min on 4 vCPUs (AMD EPYC 7R43)"}, {"method": "HSE06", "program": "our DFT code", "qualified_as": {"magnetic order": "undecided"}, "values": {"magnetic order": "antiferromagnetic", "spin moment of Ni": 1.71}, "volume_above_measured_percent": 0.0, "vCPU_hours": 2.7, "longest_run": "Our DFT code, r²SCAN single point (20 atoms, 256 k-points, spin-polarised): 2.6 min on 4 vCPUs (AMD EPYC 7R43)"}, {"method": "HSE06+D3", "program": "our DFT code", "caution": "Some of these results are doubtful; see the notes after them.", "values": {"magnetic order": "antiferromagnetic", "spin moment of Ni": 1.71}, "volume_above_measured_percent": -1.9, "vCPU_hours": 3.1, "longest_run": "Our DFT code, HSE06+D3 single point (20 atoms, 32 k-points, spin-polarised): 2.3 min on 16 vCPUs (AMD EPYC)", "notes_on_the_results": {"notes": ["D3's coefficients change steeply with this crystal's size, which may have given it a false cell, energy, modulus or magnetic order."]}}, {"method": "HSEsol", "program": "our DFT code", "qualified_as": {"magnetic order": "undecided"}, "values": {"magnetic order": "antiferromagnetic", "spin moment of Ni": 1.7}, "volume_above_measured_percent": -3.0, "vCPU_hours": 4.9, "longest_run": "Our DFT code, HSEsol relaxation (20 atoms, 32 k-points, spin-polarised, 5 steps): 5.0 min on 16 vCPUs (AMD EPYC)"}, {"method": "PBE0", "program": "our DFT code", "qualified_as": {"magnetic order": "undecided"}, "values": {"magnetic order": "antiferromagnetic", "spin moment of Ni": 1.72}, "volume_above_measured_percent": 0.0, "vCPU_hours": 3.1, "longest_run": "Our DFT code, r²SCAN single point (20 atoms, 256 k-points, spin-polarised): 2.6 min on 4 vCPUs (AMD EPYC 7R43)"}, {"method": "r²SCAN0", "program": "our DFT code", "qualified_as": {"magnetic order": "undecided"}, "values": {"magnetic order": "antiferromagnetic", "spin moment of Ni": 1.75}, "volume_above_measured_percent": -1.6, "vCPU_hours": 3.3, "longest_run": "Our DFT code, r²SCAN0 single point (20 atoms, 32 k-points, spin-polarised): 3.0 min on 16 vCPUs (AMD EPYC)"}, {"method": "r²SCANh", "program": "our DFT code", "qualified_as": {"magnetic order": "undecided"}, "values": {"magnetic order": "antiferromagnetic", "spin moment of Ni": 1.69}, "volume_above_measured_percent": -0.9, "vCPU_hours": 2.6, "longest_run": "Our DFT code, r²SCAN single point (20 atoms, 256 k-points, spin-polarised): 2.6 min on 4 vCPUs (AMD EPYC 7R43)"}]}, "without_a_value": [{"methods": ["r²SCAN in ABINIT"]}, {"methods": ["SCAN in VASP"], "why": "Our set-up doesn't run it."}, {"methods": ["r²SCAN-L in VASP"], "why": "Our set-up doesn't run it."}, {"methods": ["OFR2 in VASP"], "why": "Our set-up doesn't run it."}]}